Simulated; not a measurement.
{"formula": "GeS", "space_group": "Pnma", "property": "cell", "units": {"volume": "Å³ per atom", "a": "Å", "b": "Å", "c": "Å"}, "notes": ["The measured volume is a single paper's, mostly at room temperature, and other papers' can differ from it by 1 or 2%.", "A calculated cell leaves out zero-point and thermal expansion, unless its method names them.", "The starting structure is a measured one from the Crystallography Open Database, with 8 atoms in the primitive cell.", "A method without structure_from relaxed the crystal itself. Its time sums all of its runs on this crystal, with any search of magnetic orders. A method with structure_from starts from that ground state, whose runs its time leaves out, and so does one with relaxed_again_from, which then relaxes the crystal by its own method. Runs on elements and free atoms, which many crystals share, are mostly left out too. Machines differ, so like runs' times can differ severalfold. K-points are counted before symmetry."], "notes_on_several_methods": [{"methods": ["MACE-MPA-0 (a learned potential that was trained on PBE), at its own relaxed structure and not DFT's", "PET-MAD (a learned potential that was trained on r²SCAN), at its own relaxed structure and not DFT's", "PET-OMat (a learned potential that was trained on PBE), at its own relaxed structure and not DFT's", "PET-OMATPES (a learned potential that was trained on r²SCAN), at its own relaxed structure and not DFT's"], "note": "If its parts are held together only weakly, the volume can be far off, since the energy then changes little with the gaps between them and no potential has dispersion."}], "caution": "Some of these results are doubtful; see the notes after them.", "measured": [{"quantity": "volume", "value": 20.48, "conditions": "at an unlisted temperature", "source": "Bissert and Hesse, Acta Crystallographica B 34, 1322, 1978; COD 2107064"}, {"quantity": "a", "value": 10.47, "conditions": "at an unlisted temperature", "source": "Bissert and Hesse, Acta Crystallographica B 34, 1322, 1978; COD 2107064"}, {"quantity": "b", "value": 3.641, "conditions": "at an unlisted temperature", "source": "Bissert and Hesse, Acta Crystallographica B 34, 1322, 1978; COD 2107064"}, {"quantity": "c", "value": 4.297, "conditions": "at an unlisted temperature", "source": "Bissert and Hesse, Acta Crystallographica B 34, 1322, 1978; COD 2107064"}], "calculated": {"learned potentials": [{"method": "MACE-MPA-0 (a learned potential that was trained on PBE), at its own relaxed structure and not DFT's", "program": "UPET 0.3.1; MACE 0.3.16; ASE 3.30", "calculation": "a look by learned potentials", "values": {"volume": 21.99}, "minus_measured": {"volume": 1.51}, "vCPU_hours": 0.53, "longest_run": "The learned potentials MACE-MPA-0, PET-MAD, PET-OMat and PET-OMATPES, relaxation in each (32 atoms): 1.9 min on 4 vCPUs (AMD EPYC)", "time_is_shared_with": ["PET-MAD", "PET-OMATPES", "PET-OMat"]}, {"method": "PET-MAD (a learned potential that was trained on r²SCAN), at its own relaxed structure and not DFT's", "program": "UPET 0.3.1; MACE 0.3.16; ASE 3.30", "calculation": "a look by learned potentials", "values": {"volume": 21.97}, "minus_measured": {"volume": 1.49}, "vCPU_hours": 0.53, "longest_run": "The learned potentials MACE-MPA-0, PET-MAD, PET-OMat and PET-OMATPES, relaxation in each (32 atoms): 1.9 min on 4 vCPUs (AMD EPYC)", "time_is_shared_with": ["PET-OMATPES", "PET-OMat", "MACE-MPA-0"]}, {"method": "PET-OMat (a learned potential that was trained on PBE), at its own relaxed structure and not DFT's", "program": "UPET 0.3.1; MACE 0.3.16; ASE 3.30", "calculation": "a look by learned potentials", "values": {"volume": 22.27}, "minus_measured": {"volume": 1.79}, "vCPU_hours": 0.53, "longest_run": "The learned potentials MACE-MPA-0, PET-MAD, PET-OMat and PET-OMATPES, relaxation in each (32 atoms): 1.9 min on 4 vCPUs (AMD EPYC)", "time_is_shared_with": ["PET-MAD", "PET-OMATPES", "MACE-MPA-0"]}, {"method": "PET-OMATPES (a learned potential that was trained on r²SCAN), at its own relaxed structure and not DFT's", "program": "UPET 0.3.1; MACE 0.3.16; ASE 3.30", "calculation": "a look by learned potentials", "values": {"volume": 21.85}, "minus_measured": {"volume": 1.37}, "vCPU_hours": 0.53, "longest_run": "The learned potentials MACE-MPA-0, PET-MAD, PET-OMat and PET-OMATPES, relaxation in each (32 atoms): 1.9 min on 4 vCPUs (AMD EPYC)", "time_is_shared_with": ["PET-MAD", "PET-OMat", "MACE-MPA-0"]}], "the local density approximation": [{"method": "LDA", "program": "our DFT code", "values": {"volume": 18.96, "a": 10.182, "b": 3.641, "c": 4.092}, "minus_measured": {"volume": -1.52, "a": -0.288, "b": 0.0, "c": -0.205}, "volume_above_measured_percent": -7.4, "vCPU_hours": 0.099, "longest_run": "Our DFT code, LDA relaxation (8 atoms, 120 k-points, 13 steps): 39 s on 4 vCPUs (Intel Xeon)"}], "GGAs": [{"method": "AM05", "program": "VASP 6.6.1", "values": {"volume": 19.96, "a": 10.354, "b": 3.648, "c": 4.228}, "minus_measured": {"volume": -0.52, "a": -0.116, "b": 0.007, "c": -0.069}, "volume_above_measured_percent": -2.5}, {"method": "BLYP", "program": "our DFT code", "caution": "Some of these results are doubtful; see the notes after them.", "values": {"volume": 51.0}, "minus_measured": {"volume": 30.52}, "volume_above_measured_percent": 149.1, "vCPU_hours": 0.54, "longest_run": "Our DFT code, BLYP relaxation (8 atoms, 100 k-points, 26 steps): 4.8 min on 4 vCPUs (Intel Xeon)", "notes_on_the_results": {"notes": ["Its relaxation moved far from the starting structure, so its bonding may differ from the real crystal's."]}}, {"method": "PBE", "program": "VASP 6.6.1", "values": {"volume": 22.09, "a": 10.791, "b": 3.664, "c": 4.47}, "minus_measured": {"volume": 1.61, "a": 0.321, "b": 0.023, "c": 0.173}, "volume_above_measured_percent": 7.9}, {"method": "PBE", "program": "our DFT code", "values": {"volume": 22.03, "a": 10.783, "b": 3.665, "c": 4.46}, "minus_measured": {"volume": 1.55, "a": 0.313, "b": 0.024, "c": 0.163}, "volume_above_measured_percent": 7.6, "vCPU_hours": 0.25, "longest_run": "Our DFT code, PBE relaxation (8 atoms, 210 k-points, 9 steps): 2.1 min on 4 vCPUs (Intel Xeon)"}, {"method": "PBEsol", "program": "our DFT code", "values": {"volume": 19.57, "a": 10.292, "b": 3.662, "c": 4.154}, "minus_measured": {"volume": -0.91, "a": -0.178, "b": 0.021, "c": -0.143}, "volume_above_measured_percent": -4.4, "vCPU_hours": 0.12, "longest_run": "Our DFT code, PBEsol relaxation (8 atoms, 100 k-points, 13 steps): 27 s on 4 vCPUs (Intel Xeon)"}, {"method": "PBEsol", "program": "VASP 6.6.1", "values": {"volume": 19.61, "a": 10.289, "b": 3.66, "c": 4.167}, "minus_measured": {"volume": -0.87, "a": -0.181, "b": 0.019, "c": -0.13}, "volume_above_measured_percent": -4.2}, {"method": "revPBE", "program": "our DFT code", "caution": "Some of these results are doubtful; see the notes after them.", "values": {"volume": 36.24}, "minus_measured": {"volume": 15.76}, "volume_above_measured_percent": 77.0, "vCPU_hours": 0.14, "longest_run": "Our DFT code, revPBE relaxation, unconverged (8 atoms, 60 k-points, 30 steps): 61 s on 4 vCPUs (Intel Xeon)", "notes_on_the_results": {"notes": ["Its relaxation moved far from the starting structure, so its bonding may differ from the real crystal's."]}}, {"method": "RPBE", "program": "our DFT code", "caution": "Some of these results are doubtful; see the notes after them.", "values": {"volume": 33.76, "a": 15.118, "b": 3.615, "c": 4.942}, "minus_measured": {"volume": 13.28, "a": 4.648, "b": -0.026, "c": 0.645}, "volume_above_measured_percent": 64.9, "vCPU_hours": 0.2, "longest_run": "Our DFT code, RPBE relaxation (8 atoms, 144 k-points, 6 steps): 99 s on 4 vCPUs (Intel Xeon)", "notes_on_the_results": {"notes": ["Its relaxation moved far from the starting structure, so its bonding may differ from the real crystal's."]}}], "GGAs with dispersion forces": [{"method": "BEEF-vdW", "program": "VASP 6.6.1", "values": {"volume": 23.49, "a": 11.127, "b": 3.666, "c": 4.607}, "minus_measured": {"volume": 3.01, "a": 0.657, "b": 0.025, "c": 0.31}, "volume_above_measured_percent": 14.7}, {"method": "optB86b-vdW", "program": "VASP 6.6.1", "values": {"volume": 20.7, "a": 10.517, "b": 3.676, "c": 4.284}, "minus_measured": {"volume": 0.22, "a": 0.047, "b": 0.035, "c": -0.013}, "volume_above_measured_percent": 1.1}, {"method": "optB88-vdW", "program": "VASP 6.6.1", "values": {"volume": 21.68, "a": 10.707, "b": 3.686, "c": 4.394}, "minus_measured": {"volume": 1.2, "a": 0.237, "b": 0.045, "c": 0.097}, "volume_above_measured_percent": 5.9}, {"method": "PBE+D3", "program": "our DFT code", "caution": "Some of these results are doubtful; see the notes after them.", "values": {"volume": 21.36, "a": 10.657, "b": 3.68, "c": 4.357}, "minus_measured": {"volume": 0.88, "a": 0.187, "b": 0.039, "c": 0.06}, "volume_above_measured_percent": 4.3, "vCPU_hours": 0.18, "longest_run": "Our DFT code, PBE+D3 relaxation (8 atoms, 240 k-points, 7 steps): 1.7 min on 4 vCPUs (Intel Xeon)"}, {"method": "rev-vdW-DF2", "program": "VASP 6.6.1", "values": {"volume": 20.92, "a": 10.566, "b": 3.68, "c": 4.305}, "minus_measured": {"volume": 0.44, "a": 0.096, "b": 0.039, "c": 0.008}, "volume_above_measured_percent": 2.2}, {"method": "revPBE+D3", "program": "our DFT code", "caution": "Some of these results are doubtful; see the notes after them.", "values": {"volume": 21.52, "a": 10.692, "b": 3.688, "c": 4.366}, "minus_measured": {"volume": 1.04, "a": 0.222, "b": 0.047, "c": 0.069}, "volume_above_measured_percent": 5.1, "vCPU_hours": 0.086, "longest_run": "Our DFT code, revPBE+D3 relaxation (8 atoms, 240 k-points, 8 steps): 29 s on 4 vCPUs (Intel Xeon)"}, {"method": "rVV10", "program": "VASP 6.6.1", "values": {"volume": 22.11, "a": 10.762, "b": 3.726, "c": 4.412}, "minus_measured": {"volume": 1.63, "a": 0.292, "b": 0.085, "c": 0.115}, "volume_above_measured_percent": 8.0}, {"method": "vdW-DF-cx", "program": "VASP 6.6.1", "values": {"volume": 19.97, "a": 10.38, "b": 3.669, "c": 4.195}, "minus_measured": {"volume": -0.51, "a": -0.09, "b": 0.028, "c": -0.102}, "volume_above_measured_percent": -2.5}, {"method": "vdW-DF2", "program": "VASP 6.6.1", "values": {"volume": 25.47, "a": 11.42, "b": 3.774, "c": 4.728}, "minus_measured": {"volume": 4.99, "a": 0.95, "b": 0.133, "c": 0.431}, "volume_above_measured_percent": 24.4}, {"method": "vdW-DF3-opt2", "program": "VASP 6.6.1", "values": {"volume": 20.71, "a": 10.53, "b": 3.678, "c": 4.279}, "minus_measured": {"volume": 0.23, "a": 0.06, "b": 0.037, "c": -0.018}, "volume_above_measured_percent": 1.2}], "meta-GGAs": [{"method": "LAK", "program": "VASP 6.6.1", "values": {"volume": 24.61, "a": 11.385, "b": 3.615, "c": 4.783}, "minus_measured": {"volume": 4.13, "a": 0.915, "b": -0.026, "c": 0.486}, "volume_above_measured_percent": 20.2}, {"method": "MS2", "program": "VASP 6.6.1", "values": {"volume": 20.59, "a": 10.452, "b": 3.622, "c": 4.351}, "minus_measured": {"volume": 0.11, "a": -0.018, "b": -0.019, "c": 0.054}, "volume_above_measured_percent": 0.5}, {"method": "OFR2", "program": "VASP 6.6.1", "values": {"volume": 20.61, "a": 10.436, "b": 3.607, "c": 4.38}, "minus_measured": {"volume": 0.13, "a": -0.034, "b": -0.034, "c": 0.083}, "volume_above_measured_percent": 0.6}, {"method": "revTPSS", "program": "VASP 6.6.1", "values": {"volume": 20.24, "a": 10.428, "b": 3.668, "c": 4.234}, "minus_measured": {"volume": -0.24, "a": -0.042, "b": 0.027, "c": -0.063}, "volume_above_measured_percent": -1.1}, {"method": "r²SCAN", "program": "our DFT code", "values": {"volume": 22.11, "a": 10.832, "b": 3.589, "c": 4.55}, "minus_measured": {"volume": 1.63, "a": 0.362, "b": -0.052, "c": 0.253}, "volume_above_measured_percent": 8.0, "vCPU_hours": 0.11, "longest_run": "Our DFT code, r²SCAN relaxation (8 atoms, 60 k-points, 8 steps): 24 s on 4 vCPUs (Intel Xeon)"}, {"method": "r²SCAN", "program": "VASP 6.6.1", "values": {"volume": 22.11, "a": 10.818, "b": 3.588, "c": 4.557}, "minus_measured": {"volume": 1.63, "a": 0.348, "b": -0.053, "c": 0.26}, "volume_above_measured_percent": 8.0}, {"method": "r²SCAN", "program": "ABINIT 10.8.3", "values": {"volume": 22.15, "a": 10.827, "b": 3.596, "c": 4.552}, "minus_measured": {"volume": 1.67, "a": 0.357, "b": -0.045, "c": 0.255}, "volume_above_measured_percent": 8.2}, {"method": "r²SCAN+D3", "program": "our DFT code", "caution": "Some of these results are doubtful; see the notes after them.", "values": {"volume": 21.59, "a": 10.697, "b": 3.598, "c": 4.487}, "minus_measured": {"volume": 1.11, "a": 0.227, "b": -0.043, "c": 0.19}, "volume_above_measured_percent": 5.4, "vCPU_hours": 0.19, "longest_run": "Our DFT code, r²SCAN+D3 relaxation (8 atoms, 240 k-points, 6 steps): 29 s on 16 vCPUs (Intel Xeon)"}, {"method": "r²SCAN+D4", "program": "our DFT code", "values": {"volume": 21.26, "a": 10.619, "b": 3.596, "c": 4.454}, "minus_measured": {"volume": 0.78, "a": 0.149, "b": -0.045, "c": 0.157}, "volume_above_measured_percent": 3.8, "vCPU_hours": 0.36, "longest_run": "Our DFT code, r²SCAN+D4 relaxation (8 atoms, 240 k-points, 9 steps): 68 s on 16 vCPUs (Intel Xeon)"}, {"method": "r²SCAN+rVV10", "program": "our DFT code", "values": {"volume": 21.08, "a": 10.574, "b": 3.604, "c": 4.424}, "minus_measured": {"volume": 0.6, "a": 0.104, "b": -0.037, "c": 0.127}, "volume_above_measured_percent": 2.9, "vCPU_hours": 0.18, "longest_run": "Our DFT code, r²SCAN+rVV10 relaxation (8 atoms, 60 k-points, 11 steps): 66 s on 4 vCPUs (AMD EPYC)"}, {"method": "r²SCAN-L", "program": "VASP 6.6.1", "values": {"volume": 22.38, "a": 10.92, "b": 3.592, "c": 4.564}, "minus_measured": {"volume": 1.9, "a": 0.45, "b": -0.049, "c": 0.267}, "volume_above_measured_percent": 9.3}, {"method": "SCAN", "program": "VASP 6.6.1", "values": {"volume": 21.7, "a": 10.701, "b": 3.61, "c": 4.493}, "minus_measured": {"volume": 1.22, "a": 0.231, "b": -0.031, "c": 0.196}, "volume_above_measured_percent": 6.0}], "hybrid functionals": [{"method": "B3LYP", "program": "our DFT code", "caution": "Some of these results are doubtful; see the notes after them.", "values": {"volume": 27.48, "a": 12.362, "b": 3.628, "c": 4.903}, "minus_measured": {"volume": 7.0, "a": 1.892, "b": -0.013, "c": 0.606}, "volume_above_measured_percent": 34.2, "vCPU_hours": 1.7, "longest_run": "Our DFT code, B3LYP relaxation (8 atoms, 32 k-points, 10 steps): 3.9 min on 16 vCPUs (Intel Xeon)"}, {"method": "HSE06", "program": "our DFT code", "values": {"volume": 21.89, "a": 10.826, "b": 3.597, "c": 4.497}, "minus_measured": {"volume": 1.41, "a": 0.356, "b": -0.044, "c": 0.2}, "volume_above_measured_percent": 6.9, "vCPU_hours": 1.3, "longest_run": "Our DFT code, HSE06 single point with band energies (8 atoms, 96 k-points, bands at 2 k-points): 2.1 min on 16 vCPUs (Intel Xeon)"}, {"method": "HSE06", "program": "VASP 6.6.1", "values": {"volume": 21.82, "a": 10.789, "b": 3.597, "c": 4.498}, "minus_measured": {"volume": 1.34, "a": 0.319, "b": -0.044, "c": 0.201}, "volume_above_measured_percent": 6.6}, {"method": "HSE06+D3", "program": "our DFT code", "caution": "Some of these results are doubtful; see the notes after them.", "values": {"volume": 21.22, "a": 10.632, "b": 3.616, "c": 4.417}, "minus_measured": {"volume": 0.74, "a": 0.162, "b": -0.025, "c": 0.12}, "volume_above_measured_percent": 3.7, "vCPU_hours": 1.2, "longest_run": "Our DFT code, HSE06+D3 relaxation (8 atoms, 36 k-points, 7 steps): 2.9 min on 16 vCPUs (Intel Xeon)"}, {"method": "HSEsol", "program": "our DFT code", "values": {"volume": 20.05, "a": 10.367, "b": 3.607, "c": 4.29}, "minus_measured": {"volume": -0.43, "a": -0.103, "b": -0.034, "c": -0.007}, "volume_above_measured_percent": -2.1, "vCPU_hours": 2.7, "longest_run": "Our DFT code, HSEsol relaxation (8 atoms, 32 k-points, 9 steps): 3.1 min on 16 vCPUs (Intel Xeon)"}, {"method": "PBE0", "program": "our DFT code", "values": {"volume": 21.95, "a": 10.854, "b": 3.591, "c": 4.505}, "minus_measured": {"volume": 1.47, "a": 0.384, "b": -0.05, "c": 0.208}, "volume_above_measured_percent": 7.2, "vCPU_hours": 0.9, "longest_run": "Our DFT code, PBE0 relaxation (8 atoms, 32 k-points, 7 steps): 2.0 min on 16 vCPUs (Intel Xeon)"}, {"method": "r²SCAN0", "program": "our DFT code", "values": {"volume": 22.18, "a": 10.929, "b": 3.552, "c": 4.572}, "minus_measured": {"volume": 1.7, "a": 0.459, "b": -0.089, "c": 0.275}, "volume_above_measured_percent": 8.3, "vCPU_hours": 2.3, "longest_run": "Our DFT code, r²SCAN0 relaxation (8 atoms, 32 k-points, 9 steps): 7.2 min on 16 vCPUs (Intel Xeon)"}, {"method": "r²SCANh", "program": "our DFT code", "values": {"volume": 22.18, "a": 10.894, "b": 3.575, "c": 4.556}, "minus_measured": {"volume": 1.7, "a": 0.424, "b": -0.066, "c": 0.259}, "volume_above_measured_percent": 8.3, "vCPU_hours": 0.62, "longest_run": "Our DFT code, r²SCANh relaxation (8 atoms, 32 k-points, 5 steps): 74 s on 16 vCPUs (Intel Xeon)"}]}, "notes_on_the_results": {"notes_on_several_methods": [{"methods": ["BLYP", "revPBE", "RPBE", "B3LYP"], "note": "Its layers, chains or molecules are all but unbound in this functional, so its volume probably depends on where the relaxation stopped."}, {"methods": ["PBE+D3", "revPBE+D3", "r²SCAN+D3", "HSE06+D3"], "note": "D3's coefficients change steeply with this crystal's size, which may have given it a false cell, energy, modulus or magnetic order."}]}}